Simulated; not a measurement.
{"formula": "Sr5Nb4O15", "space_group": "P-3c1", "property": "cell", "units": {"volume": "Å³ per atom", "a": "Å", "c": "Å"}, "notes": ["The measured volume is a single paper's, mostly at room temperature, and other papers' can differ from it by 1 or 2%.", "A calculated cell leaves out zero-point and thermal expansion, unless its method names them.", "The starting structure is a measured one from the Crystallography Open Database, with 48 atoms in the primitive cell.", "A method without structure_from relaxed the crystal itself. Its time sums all of its runs on this crystal, with any search of magnetic orders. A method with structure_from starts from that ground state, whose runs its time leaves out, and so does one with relaxed_again_from, which then relaxes the crystal by its own method. Runs on elements and free atoms, which many crystals share, are mostly left out too. Machines differ, so like runs' times can differ severalfold. K-points are counted before symmetry."], "measured": [{"quantity": "volume", "value": 13.3, "conditions": "at an unlisted temperature", "source": "Teneze et al., Zeitschrift für Kristallographie - New Crystal Structures 215, 11, 2000; COD 8101224"}, {"quantity": "a", "value": 5.666, "conditions": "at an unlisted temperature", "source": "Teneze et al., Zeitschrift für Kristallographie - New Crystal Structures 215, 11, 2000; COD 8101224"}, {"quantity": "c", "value": 22.968, "conditions": "at an unlisted temperature", "source": "Teneze et al., Zeitschrift für Kristallographie - New Crystal Structures 215, 11, 2000; COD 8101224"}], "calculated": {"the local density approximation": [{"method": "LDA", "program": "dft", "values": {"volume": 12.71, "a": 5.593, "c": 22.525}, "minus_measured": {"volume": -0.59, "a": -0.073, "c": -0.443}, "volume_above_measured_percent": -4.4, "vCPU_hours": 0.25, "longest_run": "LDA single point (48 atoms, 16 k-points, spin-polarised): 17 s on 4 vCPUs (AMD EPYC)"}], "GGAs": [{"method": "BLYP", "program": "dft", "values": {"volume": 14.1, "a": 5.762, "c": 23.537}, "minus_measured": {"volume": 0.8, "a": 0.096, "c": 0.569}, "volume_above_measured_percent": 6.0, "vCPU_hours": 0.26, "longest_run": "BLYP single point (48 atoms, 16 k-points, spin-polarised): 22 s on 4 vCPUs (AMD EPYC)"}, {"method": "PBE", "program": "dft", "values": {"volume": 13.64, "a": 5.708, "c": 23.205}, "minus_measured": {"volume": 0.34, "a": 0.042, "c": 0.237}, "volume_above_measured_percent": 2.5, "vCPU_hours": 0.32, "longest_run": "PBE single point (48 atoms, 16 k-points, spin-polarised): 21 s on 4 vCPUs (AMD EPYC)"}, {"method": "PBEsol", "program": "dft", "values": {"volume": 13.11, "a": 5.643, "c": 22.817}, "minus_measured": {"volume": -0.19, "a": -0.023, "c": -0.151}, "volume_above_measured_percent": -1.5, "vCPU_hours": 0.27, "longest_run": "PBEsol single point (48 atoms, 16 k-points, spin-polarised): 20 s on 4 vCPUs (AMD EPYC)"}, {"method": "revPBE", "program": "dft", "values": {"volume": 13.96, "a": 5.745, "c": 23.447}, "minus_measured": {"volume": 0.66, "a": 0.079, "c": 0.479}, "volume_above_measured_percent": 5.0, "vCPU_hours": 0.3, "longest_run": "revPBE single point (48 atoms, 16 k-points, spin-polarised): 22 s on 4 vCPUs (AMD EPYC)"}, {"method": "RPBE", "program": "dft", "values": {"volume": 14.08, "a": 5.759, "c": 23.531}, "minus_measured": {"volume": 0.78, "a": 0.093, "c": 0.563}, "volume_above_measured_percent": 5.9, "vCPU_hours": 0.31, "longest_run": "RPBE single point with band energies (48 atoms, 16 k-points, bands at 26 k-points): 22 s on 16 vCPUs (AMD EPYC)"}], "GGAs with dispersion forces": [{"method": "PBE+D3", "program": "dft", "values": {"volume": 13.32, "a": 5.673, "c": 22.942}, "minus_measured": {"volume": 0.02, "a": 0.007, "c": -0.026}, "volume_above_measured_percent": 0.1, "vCPU_hours": 0.28, "longest_run": "PBE+D3 single point (48 atoms, 16 k-points, spin-polarised): 20 s on 4 vCPUs (AMD EPYC)"}, {"method": "revPBE+D3", "program": "dft", "values": {"volume": 13.35, "a": 5.678, "c": 22.944}, "minus_measured": {"volume": 0.05, "a": 0.012, "c": -0.024}, "volume_above_measured_percent": 0.3, "vCPU_hours": 0.27, "longest_run": "revPBE+D3 single point (48 atoms, 16 k-points, spin-polarised): 20 s on 4 vCPUs (AMD EPYC)"}], "meta-GGAs": [{"method": "r²SCAN", "program": "dft", "values": {"volume": 13.32, "a": 5.671, "c": 22.955}, "minus_measured": {"volume": 0.02, "a": 0.005, "c": -0.013}, "volume_above_measured_percent": 0.1, "vCPU_hours": 0.44, "longest_run": "r²SCAN single point (48 atoms, 98 k-points): 2.7 min on 4 vCPUs (AMD EPYC 7R43)"}, {"method": "r²SCAN+D3", "program": "dft", "values": {"volume": 13.18, "a": 5.656, "c": 22.835}, "minus_measured": {"volume": -0.12, "a": -0.01, "c": -0.133}, "volume_above_measured_percent": -0.9, "vCPU_hours": 0.32, "longest_run": "r²SCAN+D3 relaxation (48 atoms, 16 k-points, 7 steps): 15 s on 16 vCPUs (AMD EPYC)"}, {"method": "r²SCAN+D4", "program": "dft", "values": {"volume": 13.23, "a": 5.662, "c": 22.883}, "minus_measured": {"volume": -0.07, "a": -0.004, "c": -0.085}, "volume_above_measured_percent": -0.5, "vCPU_hours": 0.33, "longest_run": "r²SCAN+D4 relaxation (48 atoms, 16 k-points, 7 steps): 14 s on 16 vCPUs (AMD EPYC)"}, {"method": "r²SCAN+rVV10", "program": "dft", "values": {"volume": 13.17, "a": 5.656, "c": 22.822}, "minus_measured": {"volume": -0.13, "a": -0.01, "c": -0.146}, "volume_above_measured_percent": -1.0, "vCPU_hours": 0.43, "longest_run": "r²SCAN+rVV10 single point with band energies (48 atoms, 16 k-points, bands at 34 k-points): 25 s on 16 vCPUs (Intel Xeon)"}], "hybrid functionals": [{"method": "B3LYP", "program": "dft", "values": {"volume": 13.67, "a": 5.706, "c": 23.268}, "minus_measured": {"volume": 0.37, "a": 0.04, "c": 0.3}, "volume_above_measured_percent": 2.7, "vCPU_hours": 1.2, "longest_run": "r²SCAN single point (48 atoms, 98 k-points): 2.7 min on 4 vCPUs (AMD EPYC 7R43)"}, {"method": "HSE06", "program": "dft", "values": {"volume": 13.26, "a": 5.654, "c": 22.99}, "minus_measured": {"volume": -0.04, "a": -0.012, "c": 0.022}, "volume_above_measured_percent": -0.3, "vCPU_hours": 1.1, "longest_run": "r²SCAN single point (48 atoms, 98 k-points): 2.7 min on 4 vCPUs (AMD EPYC 7R43)"}, {"method": "HSE06+D3", "program": "dft", "values": {"volume": 12.87, "a": 5.609, "c": 22.671}, "minus_measured": {"volume": -0.43, "a": -0.057, "c": -0.297}, "volume_above_measured_percent": -3.3, "vCPU_hours": 1.3, "longest_run": "HSE06+D3 relaxation (48 atoms, 9 k-points, 8 steps): 2.3 min on 16 vCPUs (Intel Xeon)"}, {"method": "HSEsol", "program": "dft", "values": {"volume": 12.91, "a": 5.61, "c": 22.732}, "minus_measured": {"volume": -0.39, "a": -0.056, "c": -0.236}, "volume_above_measured_percent": -3.0, "vCPU_hours": 3.6, "longest_run": "HSEsol relaxation (48 atoms, 9 k-points, 7 steps): 9.4 min on 16 vCPUs (AMD EPYC)"}, {"method": "PBE0", "program": "dft", "values": {"volume": 13.25, "a": 5.654, "c": 22.979}, "minus_measured": {"volume": -0.05, "a": -0.012, "c": 0.011}, "volume_above_measured_percent": -0.4, "vCPU_hours": 1.5, "longest_run": "r²SCAN single point (48 atoms, 98 k-points): 2.7 min on 4 vCPUs (AMD EPYC 7R43)"}, {"method": "r²SCAN0", "program": "dft", "values": {"volume": 13.1, "a": 5.637, "c": 22.85}, "minus_measured": {"volume": -0.2, "a": -0.029, "c": -0.118}, "volume_above_measured_percent": -1.5, "vCPU_hours": 1.3, "longest_run": "r²SCAN single point (48 atoms, 98 k-points): 2.7 min on 4 vCPUs (AMD EPYC 7R43)"}, {"method": "r²SCANh", "program": "dft", "values": {"volume": 13.23, "a": 5.657, "c": 22.917}, "minus_measured": {"volume": -0.07, "a": -0.009, "c": -0.051}, "volume_above_measured_percent": -0.5, "vCPU_hours": 0.65, "H100_GPU_hours": 0.002, "longest_run": "r²SCAN single point (48 atoms, 98 k-points): 2.7 min on 4 vCPUs (AMD EPYC 7R43)"}]}}